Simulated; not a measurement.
{"formula": "TbN", "space_group": "Fm-3m", "property": "cell", "units": {"volume": "Å³ per atom", "a": "Å"}, "notes": ["The measured volume is a single paper's, mostly at room temperature, and other papers' can differ from it by 1 or 2%.", "A calculated cell leaves out zero-point and thermal expansion, unless its method names them.", "The starting structure is a measured one from the Crystallography Open Database, with 2 atoms in the primitive cell.", "Our PAW files hold the 4f electrons of Tb in the core, as those of a trivalent ion, so its 4f moments and levels are left out unless a method treats that shell by name.", "A method without structure_from relaxed the crystal itself. Its time sums all of its runs on this crystal, with any search of magnetic orders. A method with structure_from starts from that ground state, whose runs its time leaves out, and so does one with relaxed_again_from, which then relaxes the crystal by its own method. Runs on elements and free atoms, which many crystals share, are mostly left out too. Machines differ, so like runs' times can differ severalfold. K-points are counted before symmetry."], "measured": [{"quantity": "volume", "value": 15.01, "conditions": "at an unlisted temperature", "source": "Wyckoff, Crystal Structures, volume 1, 1963; COD 9008735"}, {"quantity": "a", "value": 4.933, "conditions": "at an unlisted temperature", "source": "Wyckoff, Crystal Structures, volume 1, 1963; COD 9008735"}], "calculated": {"the local density approximation": [{"method": "LDA", "program": "our DFT code", "values": {"volume": 14.26, "a": 4.85}, "minus_measured": {"volume": -0.75, "a": -0.083}, "volume_above_measured_percent": -5.0, "vCPU_hours": 0.051, "longest_run": "Our DFT code, LDA relaxation (2 atoms, 19×19×19 k-mesh, 4 steps): 14 s on 4 vCPUs (Intel Xeon)"}], "GGAs": [{"method": "AM05", "program": "VASP 6.6.1", "values": {"volume": 14.6, "a": 4.888}, "minus_measured": {"volume": -0.41, "a": -0.045}, "volume_above_measured_percent": -2.7}, {"method": "BLYP", "program": "our DFT code", "values": {"volume": 15.65, "a": 5.002}, "minus_measured": {"volume": 0.64, "a": 0.069}, "volume_above_measured_percent": 4.3, "vCPU_hours": 0.026, "longest_run": "Our DFT code, BLYP relaxation (2 atoms, 9×9×9 k-mesh, 6 steps): 8 s on 4 vCPUs (Intel Xeon)"}, {"method": "PBE", "program": "our DFT code", "values": {"volume": 15.13, "a": 4.947}, "minus_measured": {"volume": 0.12, "a": 0.014}, "volume_above_measured_percent": 0.8, "vCPU_hours": 0.049, "longest_run": "Our DFT code, PBE relaxation (2 atoms, 19×19×19 k-mesh, 4 steps): 15 s on 4 vCPUs (Intel Xeon)"}, {"method": "PBEsol", "program": "our DFT code", "values": {"volume": 14.62, "a": 4.89}, "minus_measured": {"volume": -0.39, "a": -0.043}, "volume_above_measured_percent": -2.6, "vCPU_hours": 0.044, "longest_run": "Our DFT code, PBEsol relaxation (2 atoms, 15×15×15 k-mesh, 4 steps): 9 s on 4 vCPUs (Intel Xeon)"}, {"method": "revPBE", "program": "our DFT code", "values": {"volume": 15.37, "a": 4.973}, "minus_measured": {"volume": 0.36, "a": 0.04}, "volume_above_measured_percent": 2.5, "vCPU_hours": 0.053, "longest_run": "Our DFT code, revPBE relaxation (2 atoms, 19×19×19 k-mesh, 4 steps): 15 s on 4 vCPUs (Intel Xeon)"}, {"method": "RPBE", "program": "our DFT code", "values": {"volume": 15.47, "a": 4.983}, "minus_measured": {"volume": 0.46, "a": 0.05}, "volume_above_measured_percent": 3.1, "vCPU_hours": 0.047, "longest_run": "Our DFT code, RPBE relaxation (2 atoms, 15×15×15 k-mesh, 7 steps): 14 s on 4 vCPUs (Intel Xeon)"}, {"method": "PBEsol, at 300 K with vibrations, on the crystal relaxed again in that", "program": "Our DFT code; the learned potential PET-OMat", "relaxed_again_from": "r²SCAN", "calculation": "quasi-harmonic phonons", "notes": ["Learned potentials only chose its wavevectors and screened its stability."], "values": {"volume": 14.77}, "details": {"volume": "and 14.62 without them"}, "minus_measured": {"volume": -0.24}, "vCPU_hours": 0.23, "longest_run": "Our DFT code, PBEsol single point (8 atoms, 294 k-points): 31 s on 4 vCPUs (Intel Xeon)"}], "GGAs with dispersion forces": [{"method": "BEEF-vdW", "program": "VASP 6.6.1", "values": {"volume": 15.22, "a": 4.956}, "minus_measured": {"volume": 0.21, "a": 0.023}, "volume_above_measured_percent": 1.4}, {"method": "optB86b-vdW", "program": "VASP 6.6.1", "values": {"volume": 14.85, "a": 4.916}, "minus_measured": {"volume": -0.16, "a": -0.017}, "volume_above_measured_percent": -1.1}, {"method": "optB88-vdW", "program": "VASP 6.6.1", "values": {"volume": 15.01, "a": 4.934}, "minus_measured": {"volume": 0.0, "a": 0.001}, "volume_above_measured_percent": 0.1}, {"method": "PBE+D3", "program": "our DFT code", "values": {"volume": 14.79, "a": 4.91}, "minus_measured": {"volume": -0.22, "a": -0.023}, "volume_above_measured_percent": -1.4, "vCPU_hours": 0.053, "longest_run": "Our DFT code, PBE+D3 relaxation (2 atoms, 19×19×19 k-mesh, 4 steps): 16 s on 4 vCPUs (Intel Xeon)"}, {"method": "rev-vdW-DF2", "program": "VASP 6.6.1", "values": {"volume": 14.86, "a": 4.917}, "minus_measured": {"volume": -0.15, "a": -0.016}, "volume_above_measured_percent": -1.0}, {"method": "revPBE+D3", "program": "our DFT code", "values": {"volume": 14.74, "a": 4.904}, "minus_measured": {"volume": -0.27, "a": -0.029}, "volume_above_measured_percent": -1.7, "vCPU_hours": 0.042, "longest_run": "Our DFT code, revPBE+D3 relaxation (2 atoms, 15×15×15 k-mesh, 4 steps): 10 s on 4 vCPUs (Intel Xeon)"}, {"method": "rVV10", "program": "VASP 6.6.1", "values": {"volume": 15.41, "a": 4.977}, "minus_measured": {"volume": 0.4, "a": 0.044}, "volume_above_measured_percent": 2.7}, {"method": "vdW-DF-cx", "program": "VASP 6.6.1", "values": {"volume": 14.7, "a": 4.9}, "minus_measured": {"volume": -0.31, "a": -0.033}, "volume_above_measured_percent": -2.0}, {"method": "vdW-DF2", "program": "VASP 6.6.1", "values": {"volume": 15.98, "a": 5.037}, "minus_measured": {"volume": 0.97, "a": 0.104}, "volume_above_measured_percent": 6.5}, {"method": "vdW-DF3-opt2", "program": "VASP 6.6.1", "values": {"volume": 14.8, "a": 4.911}, "minus_measured": {"volume": -0.21, "a": -0.022}, "volume_above_measured_percent": -1.4}], "meta-GGAs": [{"method": "LAK", "program": "VASP 6.6.1", "values": {"volume": 15.32, "a": 4.967}, "minus_measured": {"volume": 0.31, "a": 0.034}, "volume_above_measured_percent": 2.1}, {"method": "MS2", "program": "VASP 6.6.1", "values": {"volume": 14.67, "a": 4.896}, "minus_measured": {"volume": -0.34, "a": -0.037}, "volume_above_measured_percent": -2.2}, {"method": "revTPSS", "program": "VASP 6.6.1", "values": {"volume": 14.89, "a": 4.92}, "minus_measured": {"volume": -0.12, "a": -0.013}, "volume_above_measured_percent": -0.8}, {"method": "r²SCAN", "program": "our DFT code", "values": {"volume": 14.94, "a": 4.926}, "minus_measured": {"volume": -0.07, "a": -0.007}, "volume_above_measured_percent": -0.4, "vCPU_hours": 0.038, "longest_run": "Our DFT code, r²SCAN relaxation (2 atoms, 9×9×9 k-mesh, 5 steps): 6 s on 4 vCPUs (AMD EPYC)"}, {"method": "r²SCAN", "program": "VASP 6.6.1", "values": {"volume": 14.97, "a": 4.929}, "minus_measured": {"volume": -0.04, "a": -0.004}, "volume_above_measured_percent": -0.2}, {"method": "r²SCAN+D3", "program": "our DFT code", "values": {"volume": 14.8, "a": 4.91}, "minus_measured": {"volume": -0.21, "a": -0.023}, "volume_above_measured_percent": -1.4, "vCPU_hours": 0.067, "longest_run": "Our DFT code, r²SCAN+D3 single point (2 atoms, 14×14×14 k-mesh): 10 s on 4 vCPUs (Intel Xeon)"}, {"method": "r²SCAN+D4", "program": "our DFT code", "values": {"volume": 14.83, "a": 4.914}, "minus_measured": {"volume": -0.18, "a": -0.019}, "volume_above_measured_percent": -1.1, "vCPU_hours": 0.063, "longest_run": "Our DFT code, r²SCAN+D4 relaxation (2 atoms, 9×9×9 k-mesh, 4 steps): 10 s on 4 vCPUs (Intel Xeon)"}, {"method": "r²SCAN+rVV10", "program": "our DFT code", "values": {"volume": 14.81, "a": 4.912}, "minus_measured": {"volume": -0.2, "a": -0.021}, "volume_above_measured_percent": -1.3, "vCPU_hours": 0.057, "longest_run": "Our DFT code, r²SCAN+rVV10 relaxation (2 atoms, 9×9×9 k-mesh, 4 steps): 11 s on 4 vCPUs (Intel Xeon)"}, {"method": "SCAN", "program": "VASP 6.6.1", "values": {"volume": 14.76, "a": 4.906}, "minus_measured": {"volume": -0.25, "a": -0.027}, "volume_above_measured_percent": -1.6}, {"method": "r²SCAN, at 300 K with vibrations", "program": "Our DFT code; the learned potential PET-OMat", "structure_from": "r²SCAN", "calculation": "quasi-harmonic phonons", "notes": ["Learned potentials only chose its wavevectors and screened its stability."], "values": {"volume": 15.1}, "details": {"volume": "and 14.94 without them"}, "minus_measured": {"volume": 0.09}, "vCPU_hours": 0.47, "longest_run": "Our DFT code, r²SCAN single point (8 atoms, 420 k-points): 40 s on 16 vCPUs (Intel Xeon)"}], "hybrid functionals": [{"method": "B3LYP", "program": "our DFT code", "values": {"volume": 15.34, "a": 4.969}, "minus_measured": {"volume": 0.33, "a": 0.036}, "volume_above_measured_percent": 2.2, "vCPU_hours": 0.25, "longest_run": "Our DFT code, B3LYP relaxation (2 atoms, 7×7×7 k-mesh, 5 steps): 27 s on 16 vCPUs (Intel Xeon)"}, {"method": "HSE06", "program": "our DFT code", "values": {"volume": 14.9, "a": 4.921}, "minus_measured": {"volume": -0.11, "a": -0.012}, "volume_above_measured_percent": -0.7, "vCPU_hours": 0.23, "longest_run": "Our DFT code, HSE06 relaxation (2 atoms, 7×7×7 k-mesh, 4 steps): 31 s on 16 vCPUs (Intel Xeon)"}, {"method": "HSE06+D3", "program": "our DFT code", "values": {"volume": 14.44, "a": 4.871}, "minus_measured": {"volume": -0.57, "a": -0.062}, "volume_above_measured_percent": -3.7, "vCPU_hours": 0.17, "longest_run": "Our DFT code, HSE06+D3 relaxation (2 atoms, 7×7×7 k-mesh, 5 steps): 19 s on 16 vCPUs (AMD EPYC)"}, {"method": "HSEsol", "program": "our DFT code", "values": {"volume": 14.58, "a": 4.886}, "minus_measured": {"volume": -0.43, "a": -0.047}, "volume_above_measured_percent": -2.9, "vCPU_hours": 0.33, "longest_run": "Our DFT code, HSEsol relaxation (2 atoms, 7×7×7 k-mesh, 5 steps): 31 s on 16 vCPUs (Intel Xeon)"}, {"method": "PBE0", "program": "our DFT code", "values": {"volume": 14.91, "a": 4.923}, "minus_measured": {"volume": -0.1, "a": -0.01}, "volume_above_measured_percent": -0.6, "vCPU_hours": 0.29, "longest_run": "Our DFT code, PBE0 relaxation (2 atoms, 7×7×7 k-mesh, 4 steps): 42 s on 16 vCPUs (AMD EPYC)"}, {"method": "r²SCAN0", "program": "our DFT code", "values": {"volume": 14.84, "a": 4.915}, "minus_measured": {"volume": -0.17, "a": -0.018}, "volume_above_measured_percent": -1.1, "vCPU_hours": 0.33, "longest_run": "Our DFT code, r²SCAN0 relaxation (2 atoms, 7×7×7 k-mesh, 4 steps): 29 s on 16 vCPUs (Intel Xeon)"}, {"method": "r²SCANh", "program": "our DFT code", "values": {"volume": 14.9, "a": 4.922}, "minus_measured": {"volume": -0.11, "a": -0.011}, "volume_above_measured_percent": -0.7, "vCPU_hours": 0.34, "longest_run": "Our DFT code, r²SCANh single point with band energies (2 atoms, 8×8×8 k-mesh, bands at 1 k-point): 30 s on 16 vCPUs (Intel Xeon)"}]}, "without_a_value": [{"methods": ["OFR2 in VASP"], "why": "Our set-up doesn't run it."}, {"methods": ["AFQMC on the volume, on r²SCAN in our DFT code"], "why": "Our set-up doesn't run it: AFQMC isn't set up for Tb, for want of an atomic dataset with which its Hartree–Fock and RPA parts are known to be sound."}]}